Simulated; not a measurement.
{"formula": "CuB2O4", "space_group": "I-42d", "property": "magnetic order and moments", "units": {}, "notes": ["A real order can be non-collinear, or repeat over a longer distance than any of the few arrangements that are calculated.", "A calculated order is given here only by its sort, so an antiferromagnetic one may have another pattern than the measured one.", "The measured volume is a single paper's, mostly at room temperature, and other papers' can differ from it by 1 or 2%.", "The starting structure is a measured one from the Crystallography Open Database, with 42 atoms in the primitive cell.", "The ground states with a U are in r²SCAN+U (U = 3 eV on Cu).", "Each ground state has the lowest of a few collinear magnetic orders, which needn't be the real crystal's.", "A method without structure_from relaxed the crystal itself. Its time sums all of its runs on this crystal, with any search of magnetic orders. A method with structure_from starts from that ground state, whose runs its time leaves out, and so does one with relaxed_again_from, which then relaxes the crystal by its own method. Runs on elements and free atoms, which many crystals share, are mostly left out too. Machines differ, so like runs' times can differ severalfold. K-points are counted before symmetry."], "measured": [{"quantity": "magnetic order", "value": "antiferromagnetic", "conditions": "in an incommensurate helix, at low temperature", "source": "quoted by Zvereva et al., arXiv:1912.02623, 2019"}], "calculated": {"the local density approximation": [{"method": "LDA, among collinear orders", "program": "dft", "qualified_as": {"magnetic order": "undecided"}, "values": {"magnetic order": "antiferromagnetic"}, "volume_above_measured_percent": -3.1, "vCPU_hours": 5.0, "longest_run": "LDA relaxation (42 atoms, 160 k-points, spin-polarised, 4 steps): 4.3 min on 16 vCPUs (Intel Xeon)"}], "GGAs": [{"method": "BLYP, among collinear orders", "program": "dft", "qualified_as": {"magnetic order": "undecided"}, "values": {"magnetic order": "antiferromagnetic"}, "volume_above_measured_percent": 5.7, "vCPU_hours": 3.8, "longest_run": "BLYP single point with band energies (42 atoms, 160 k-points, bands at 110 k-points, spin-polarised): 1.9 min on 16 vCPUs (Intel Xeon)"}, {"method": "PBE, among collinear orders", "program": "dft", "qualified_as": {"magnetic order": "undecided"}, "values": {"magnetic order": "antiferromagnetic"}, "volume_above_measured_percent": 3.2, "vCPU_hours": 3.4, "longest_run": "PBE single point with band energies (42 atoms, 160 k-points, bands at 110 k-points, spin-polarised): 91 s on 16 vCPUs (AMD EPYC)"}, {"method": "PBEsol, among collinear orders", "program": "dft", "qualified_as": {"magnetic order": "undecided"}, "values": {"magnetic order": "antiferromagnetic"}, "volume_above_measured_percent": 0.0, "vCPU_hours": 4.1, "longest_run": "PBEsol single point (84 atoms, 48 k-points, spin-polarised, light settings): 2.1 min on 16 vCPUs (Intel Xeon)"}, {"method": "revPBE, among collinear orders", "program": "dft", "qualified_as": {"magnetic order": "undecided"}, "values": {"magnetic order": "antiferromagnetic"}, "volume_above_measured_percent": 5.3, "vCPU_hours": 4.3, "longest_run": "revPBE single point (84 atoms, 48 k-points, spin-polarised, light settings): 2.8 min on 16 vCPUs (Intel Xeon)"}, {"method": "RPBE, among collinear orders", "program": "dft", "qualified_as": {"magnetic order": "undecided"}, "values": {"magnetic order": "antiferromagnetic"}, "volume_above_measured_percent": 6.0, "vCPU_hours": 3.8, "longest_run": "RPBE single point (42 atoms, 160 k-points, spin-polarised): 97 s on 16 vCPUs (Intel Xeon)"}], "GGAs with dispersion forces": [{"method": "PBE+D3, among collinear orders", "program": "dft", "qualified_as": {"magnetic order": "undecided"}, "values": {"magnetic order": "antiferromagnetic"}, "volume_above_measured_percent": 1.5, "vCPU_hours": 3.4, "longest_run": "PBE+D3 single point with band energies (42 atoms, 160 k-points, bands at 110 k-points, spin-polarised): 88 s on 16 vCPUs (AMD EPYC)"}, {"method": "revPBE+D3, among collinear orders", "program": "dft", "qualified_as": {"magnetic order": "undecided"}, "values": {"magnetic order": "antiferromagnetic"}, "volume_above_measured_percent": 1.9, "vCPU_hours": 4.5, "longest_run": "revPBE+D3 single point (84 atoms, 48 k-points, spin-polarised, light settings): 2.9 min on 16 vCPUs (Intel Xeon)"}], "meta-GGAs": [{"method": "r²SCAN+D3, among collinear orders", "program": "dft", "qualified_as": {"magnetic order": "undecided"}, "values": {"magnetic order": "ferrimagnetic"}, "volume_above_measured_percent": -0.6, "vCPU_hours": 2.1, "longest_run": "r²SCAN+D3 single point (84 atoms, 12 k-points, spin-polarised, light settings): 73 s on 16 vCPUs (AMD EPYC)"}, {"method": "r²SCAN+D4, among collinear orders", "program": "dft", "qualified_as": {"magnetic order": "undecided"}, "values": {"magnetic order": "ferrimagnetic"}, "volume_above_measured_percent": -0.6, "vCPU_hours": 1.9, "longest_run": "r²SCAN+D4 single point with band energies (42 atoms, 160 k-points, bands at 12 k-points, spin-polarised): 43 s on 16 vCPUs (Intel Xeon)"}, {"method": "r²SCAN+rVV10, among collinear orders", "program": "dft", "qualified_as": {"magnetic order": "undecided"}, "values": {"magnetic order": "ferrimagnetic"}, "volume_above_measured_percent": -0.6, "vCPU_hours": 2.7, "longest_run": "r²SCAN+rVV10 single point with band energies (42 atoms, 160 k-points, bands at 37 k-points, spin-polarised): 1.8 min on 16 vCPUs (AMD EPYC)"}, {"method": "r²SCAN, among collinear orders", "program": "dft", "qualified_as": {"magnetic order": "undecided"}, "values": {"magnetic order": "ferrimagnetic"}, "volume_above_measured_percent": 0.1, "vCPU_hours": 2.2, "longest_run": "r²SCAN single point (42 atoms, 160 k-points, spin-polarised): 62 s on 16 vCPUs (AMD EPYC)"}], "functionals with a Hubbard U": [{"method": "r²SCAN+U, among collinear orders", "program": "dft", "qualified_as": {"magnetic order": "undecided"}, "values": {"magnetic order": "ferrimagnetic"}, "volume_above_measured_percent": 0.3, "vCPU_hours": 3.0, "longest_run": "r²SCAN+U search for the lowest filling of the orbitals (42 atoms, 3×3×3 k-mesh, spin-polarised, light settings): 2.4 min on 4 vCPUs (AMD EPYC)"}], "hybrid functionals": [{"method": "B3LYP, among a few collinear orders from r²SCAN's search", "program": "dft", "qualified_as": {"magnetic order": "undecided"}, "values": {"magnetic order": "ferrimagnetic"}, "volume_above_measured_percent": 2.1, "vCPU_hours": 14, "longest_run": "B3LYP single point (42 atoms, 24 k-points, spin-polarised): 5.5 min on 32 vCPUs (Intel Xeon)"}, {"method": "HSE06+D3, among a few collinear orders from r²SCAN's search", "program": "dft", "qualified_as": {"magnetic order": "undecided"}, "values": {"magnetic order": "ferrimagnetic"}, "volume_above_measured_percent": -1.4, "vCPU_hours": 13, "longest_run": "HSE06+D3 relaxation (42 atoms, 24 k-points, spin-polarised, 5 steps): 8.4 min on 32 vCPUs (Intel Xeon)"}, {"method": "HSE06, among a few collinear orders from r²SCAN's search", "program": "dft", "qualified_as": {"magnetic order": "undecided"}, "values": {"magnetic order": "ferrimagnetic"}, "volume_above_measured_percent": 0.0, "vCPU_hours": 11, "longest_run": "HSE06 single point (42 atoms, 24 k-points, spin-polarised): 4.3 min on 32 vCPUs (AMD EPYC)"}, {"method": "HSEsol, among a few collinear orders from r²SCAN's search", "program": "dft", "qualified_as": {"magnetic order": "undecided"}, "values": {"magnetic order": "ferrimagnetic"}, "volume_above_measured_percent": -2.1, "vCPU_hours": 25, "longest_run": "HSEsol relaxation (42 atoms, 24 k-points, spin-polarised, 5 steps): 15 min on 32 vCPUs (AMD EPYC)"}, {"method": "PBE0, among a few collinear orders from r²SCAN's search", "program": "dft", "qualified_as": {"magnetic order": "undecided"}, "values": {"magnetic order": "ferrimagnetic"}, "volume_above_measured_percent": 0.0, "vCPU_hours": 19, "longest_run": "PBE0 single point (42 atoms, 24 k-points, spin-polarised): 8.6 min on 32 vCPUs (Intel Xeon)"}, {"method": "r²SCAN0, among a few collinear orders from r²SCAN's search", "program": "dft", "qualified_as": {"magnetic order": "undecided"}, "values": {"magnetic order": "ferrimagnetic"}, "volume_above_measured_percent": -1.4, "vCPU_hours": 11, "longest_run": "r²SCAN0 relaxation (42 atoms, 24 k-points, spin-polarised, 5 steps): 4.4 min on 32 vCPUs (AMD EPYC)"}, {"method": "r²SCANh, among a few collinear orders from r²SCAN's search", "program": "dft", "qualified_as": {"magnetic order": "undecided"}, "values": {"magnetic order": "ferrimagnetic"}, "volume_above_measured_percent": -0.6, "vCPU_hours": 13, "longest_run": "r²SCANh single point (42 atoms, 24 k-points, spin-polarised): 5.3 min on 32 vCPUs (Intel Xeon)"}]}}